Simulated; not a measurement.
{"formula": "LiI", "space_group": "Fm-3m", "property": "sound and Debye temperature", "units": {"Debye temperature": "K"}, "notes": ["The starting structure is a measured one from the Crystallography Open Database, with 2 atoms in the primitive cell.", "A method without structure_from relaxed the crystal itself. Its time sums all of its runs on this crystal, with any search of magnetic orders. A method with structure_from starts from that ground state, whose runs its time leaves out, and so does one with relaxed_again_from, which then relaxes the crystal by its own method. Runs on elements and free atoms, which many crystals share, are mostly left out too. Machines differ, so like runs' times can differ severalfold. K-points are counted before symmetry."], "measured": [{"quantity": "Debye temperature", "value": 200, "conditions": "from the low-temperature heat capacity", "source": "quoted on the web site homepages.ucl.ac.uk"}], "calculated": {"hybrid functionals": [{"method": "B3LYP, from the polycrystal's moduli", "program": "dft", "structure_from": "B3LYP", "calculation": "small strains in a hybrid", "notes": ["The DFT code strained the relaxed crystal in B3LYP. Its stresses are corrected for a coarse k-mesh by runs of r²SCAN."], "values": {"Debye temperature": 170}, "minus_measured": {"Debye temperature": -30}, "vCPU_hours": 0.034, "longest_run": "r²SCAN relaxation in a fixed cell for the elastic constants (2 atoms, 7×7×7 k-mesh, 1 step): 3 s on 4 vCPUs (AMD EPYC)"}, {"method": "HSE06+D3, from the polycrystal's moduli", "program": "dft", "structure_from": "HSE06+D3", "calculation": "small strains in HSE06", "notes": ["The DFT code strained the relaxed crystal in HSE06+D3. Its stresses are corrected for a coarse k-mesh by runs of r²SCAN+rVV10."], "values": {"Debye temperature": 230}, "minus_measured": {"Debye temperature": 30}, "vCPU_hours": 0.068, "longest_run": "r²SCAN+rVV10 single point for the elastic constants (2 atoms, 4×4×4 k-mesh): 6 s on 4 vCPUs (Intel Xeon)"}, {"method": "HSE06, from the polycrystal's moduli", "program": "dft", "structure_from": "HSE06", "calculation": "small strains in HSE06", "notes": ["The DFT code strained the relaxed crystal in HSE06. Its stresses are corrected for a coarse k-mesh by runs of r²SCAN."], "values": {"Debye temperature": 195}, "minus_measured": {"Debye temperature": -5}, "vCPU_hours": 0.058, "longest_run": "r²SCAN relaxation in a fixed cell for the elastic constants (2 atoms, 7×7×7 k-mesh, 1 step): 7 s on 4 vCPUs (Intel Xeon)"}, {"method": "HSEsol, from the polycrystal's moduli", "program": "dft", "structure_from": "HSEsol", "calculation": "small strains in a hybrid", "notes": ["The DFT code strained the relaxed crystal in HSEsol. Its stresses are corrected for a coarse k-mesh by runs of r²SCAN."], "values": {"Debye temperature": 206}, "minus_measured": {"Debye temperature": 6}, "vCPU_hours": 0.054, "longest_run": "HSEsol relaxation in a fixed cell for the elastic constants (2 atoms, 4×4×4 k-mesh, 1 step): 5 s on 16 vCPUs (AMD EPYC)"}, {"method": "PBE0, from the polycrystal's moduli", "program": "dft", "structure_from": "PBE0", "calculation": "small strains in a hybrid", "notes": ["The DFT code strained the relaxed crystal in PBE0. Its stresses are corrected for a coarse k-mesh by runs of r²SCAN."], "values": {"Debye temperature": 196}, "minus_measured": {"Debye temperature": -4}, "vCPU_hours": 0.056, "longest_run": "PBE0 relaxation in a fixed cell for the elastic constants (2 atoms, 4×4×4 k-mesh, 1 step): 5 s on 16 vCPUs (AMD EPYC)"}, {"method": "r²SCAN0, from the polycrystal's moduli", "program": "dft", "structure_from": "r²SCAN0", "calculation": "small strains in a hybrid", "notes": ["The DFT code strained the relaxed crystal in r²SCAN0. Its stresses are corrected for a coarse k-mesh by runs of r²SCAN."], "values": {"Debye temperature": 201}, "minus_measured": {"Debye temperature": 1}, "vCPU_hours": 0.05, "longest_run": "r²SCAN0 relaxation in a fixed cell for the elastic constants (2 atoms, 4×4×4 k-mesh, 1 step): 5 s on 16 vCPUs (AMD EPYC)"}, {"method": "r²SCANh, from the polycrystal's moduli", "program": "dft", "structure_from": "r²SCANh", "calculation": "small strains in a hybrid", "notes": ["The DFT code strained the relaxed crystal in r²SCANh. Its stresses are corrected for a coarse k-mesh by runs of r²SCAN."], "values": {"Debye temperature": 200}, "minus_measured": {"Debye temperature": 0}, "vCPU_hours": 0.05, "longest_run": "r²SCANh relaxation in a fixed cell for the elastic constants (2 atoms, 4×4×4 k-mesh, 1 step): 5 s on 16 vCPUs (AMD EPYC)"}]}}